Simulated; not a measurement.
{"formula": "Sc2O3", "space_group": "Ia-3", "property": "heat capacity and entropy", "units": {"heat capacity": "J/(K·mol of atoms)", "standard entropy": "J/(K·mol of atoms)"}, "notes": ["A measured heat capacity is at constant pressure, and so tends to lie above one at constant volume. It also includes any share of the spins and of the conduction electrons.", "A measured entropy includes any share of the spins and of the conduction electrons, and what expansion adds, which a value at a fixed volume leaves out.", "The starting structure is a measured one from the Crystallography Open Database, with 40 atoms in the primitive cell.", "A method without structure_from relaxed the crystal itself. Its time sums all of its runs on this crystal, with any search of magnetic orders. A method with structure_from starts from that ground state, whose runs its time leaves out, and so does one with relaxed_again_from, which then relaxes the crystal by its own method. Runs on elements and free atoms, which many crystals share, are mostly left out too. Machines differ, so like runs' times can differ severalfold. K-points are counted before symmetry."], "measured": [{"quantity": "heat capacity", "value": 18.84, "conditions": "at 298.15 K", "source": "quoted by the CRC Handbook of Chemistry and Physics, 2000"}, {"quantity": "standard entropy", "value": 15.4, "conditions": "at 298.15 K", "source": "quoted by the CRC Handbook of Chemistry and Physics, 2000"}], "calculated": {"learned potentials": [{"method": "PET-MAD, quasi-harmonic to first order, at constant pressure, on a structure that the potential relaxed and DFT didn't, at 300 K", "program": "the learned potential PET-MAD", "relaxed_again_from": "r²SCAN", "calculation": "quasi-harmonic phonons in a learned potential", "values": {"heat capacity": 19.3}, "minus_measured": {"heat capacity": 0.5}, "vCPU_hours": 0.75, "longest_run": "The learned potential PET-MAD, relaxation, and quasi-harmonic phonons in supercells (40-atom unit cell): 2.7 min on 16 vCPUs (AMD EPYC)"}, {"method": "PET-OMAD, quasi-harmonic to first order, at constant pressure, on a structure that the potential relaxed and DFT didn't, at 300 K", "program": "the learned potential PET-OMAD", "relaxed_again_from": "r²SCAN", "calculation": "quasi-harmonic phonons in a learned potential", "values": {"heat capacity": 19.4}, "minus_measured": {"heat capacity": 0.6}, "vCPU_hours": 0.65, "longest_run": "The learned potential PET-OMAD, relaxation, and quasi-harmonic phonons in supercells (40-atom unit cell): 2.4 min on 16 vCPUs (AMD EPYC)"}, {"method": "PET-OMat, quasi-harmonic to first order, at constant pressure, on a structure that the potential relaxed and DFT didn't, at 300 K", "program": "the learned potential PET-OMat", "relaxed_again_from": "r²SCAN", "calculation": "quasi-harmonic phonons in a learned potential", "values": {"heat capacity": 19.6}, "minus_measured": {"heat capacity": 0.8}, "vCPU_hours": 0.66, "longest_run": "The learned potential PET-OMat, relaxation, and quasi-harmonic phonons in supercells (40-atom unit cell): 2.4 min on 16 vCPUs (AMD EPYC)"}], "GGAs": [{"method": "PBEsol, quasi-harmonic to first order, at constant pressure, with the electrons' part, if any, at 300 K, on the crystal relaxed again in that", "program": "The DFT code; the learned potential PET-OMAD; the learned potential PET-MAD; the learned potential PET-OMat", "relaxed_again_from": "r²SCAN", "calculation": "quasi-harmonic phonons", "notes": ["Learned potentials only chose its wavevectors and screened its stability."], "values": {"heat capacity": 19.3}, "minus_measured": {"heat capacity": 0.5}, "vCPU_hours": 4.2, "longest_run": "PBEsol single point (80 atoms, 16 k-points): 58 s on 16 vCPUs (Intel Xeon)"}], "meta-GGAs": [{"method": "r²SCAN, quasi-harmonic to first order, at constant pressure, with the electrons' part, if any, at 300 K", "program": "The DFT code; the learned potential PET-OMAD; the learned potential PET-MAD; the learned potential PET-OMat", "structure_from": "r²SCAN", "calculation": "quasi-harmonic phonons", "notes": ["Learned potentials only chose its wavevectors and screened its stability."], "values": {"heat capacity": 19.1}, "minus_measured": {"heat capacity": 0.3}, "vCPU_hours": 4.6, "longest_run": "r²SCAN single point (80 atoms, 16 k-points): 67 s on 16 vCPUs (Intel Xeon)"}]}}